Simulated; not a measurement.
{"formula": "FeCr2O4", "space_group": "Fd-3m", "property": "cell", "units": {"volume": "Å³ per atom", "a": "Å"}, "notes": ["The measured volume is a single paper's, mostly at room temperature, and other papers' can differ from it by 1 or 2%.", "A calculated cell leaves out zero-point and thermal expansion, unless its method names them.", "The starting structure is a measured one from the Crystallography Open Database, with 14 atoms in the primitive cell.", "The ground states with a U are in r²SCAN+U (U = 2.5 eV on Fe and 1 eV on Cr) and PBE+U (U = 3.5 eV on Fe and 2.8 eV on Cr).", "Each ground state has the lowest of a few collinear magnetic orders, which needn't be the real crystal's.", "A method without structure_from relaxed the crystal itself. Its time sums all of its runs on this crystal, with any search of magnetic orders. A method with structure_from starts from that ground state, whose runs its time leaves out, and so does one with relaxed_again_from, which then relaxes the crystal by its own method. Runs on elements and free atoms, which many crystals share, are mostly left out too. Machines differ, so like runs' times can differ severalfold. K-points are counted before symmetry."], "notes_on_several_methods": [{"methods": ["LDA", "AM05", "BLYP", "PBE", "PBEsol", "revPBE", "RPBE", "BEEF-vdW", "optB86b-vdW", "optB88-vdW", "PBE+D3", "rev-vdW-DF2", "revPBE+D3", "rVV10", "vdW-DF-cx", "vdW-DF2", "vdW-DF3-opt2"], "note": "The ground state's runs didn't search the filling of the open d or f shell, so a state of lower energy, perhaps with a gap, may have been missed."}], "caution": "Some of these results are doubtful; see the notes after them.", "measured": [{"quantity": "volume", "value": 10.49, "conditions": "at an unlisted temperature", "source": "Lenaz et al., Physics and Chemistry of Minerals, 2004; COD 9007325"}, {"quantity": "a", "value": 8.376, "conditions": "at an unlisted temperature", "source": "Lenaz et al., Physics and Chemistry of Minerals, 2004; COD 9007325"}], "calculated": {"learned potentials": [{"method": "PET-OMATPES (a learned potential that was trained on r²SCAN), at its own relaxed structure and not DFT's", "program": "UPET 0.3.1; MACE 0.3.16; ASE 3.30", "calculation": "a look by learned potentials", "values": {"volume": 10.51}, "minus_measured": {"volume": 0.02}, "vCPU_hours": 0.75, "longest_run": "The learned potentials MACE-MPA-0, PET-MAD, PET-OMat and PET-OMATPES, relaxation in each (28 atoms): 61 s on 4 vCPUs (AMD EPYC)"}], "the local density approximation": [{"method": "LDA", "program": "our DFT code", "values": {"volume": 9.64, "a": 8.141}, "minus_measured": {"volume": -0.85, "a": -0.235}, "volume_above_measured_percent": -8.2, "magnetic_order": "ferrimagnetic, undecided", "vCPU_hours": 3.0, "longest_run": "Our DFT code, LDA relaxation (28 atoms, 150 k-points, spin-polarised, 7 steps): 6.4 min on 16 vCPUs (AMD EPYC)"}], "GGAs": [{"method": "AM05", "program": "VASP 6.6.1", "values": {"volume": 10.07, "a": 8.261}, "minus_measured": {"volume": -0.42, "a": -0.115}, "volume_above_measured_percent": -4.1, "magnetic_order": "ferrimagnetic"}, {"method": "BLYP", "program": "our DFT code", "values": {"volume": 10.89, "a": 8.481}, "minus_measured": {"volume": 0.4, "a": 0.105}, "volume_above_measured_percent": 3.8, "magnetic_order": "ferrimagnetic, undecided", "vCPU_hours": 1.4, "longest_run": "Our DFT code, BLYP single point (28 atoms, 64 k-points, spin-polarised, light settings): 76 s on 4 vCPUs (Intel Xeon)"}, {"method": "PBE", "program": "VASP 6.6.1", "values": {"volume": 10.51, "a": 8.38}, "minus_measured": {"volume": 0.02, "a": 0.004}, "volume_above_measured_percent": 0.1, "magnetic_order": "ferrimagnetic, undecided"}, {"method": "PBE", "program": "our DFT code", "values": {"volume": 10.5, "a": 8.378}, "minus_measured": {"volume": 0.01, "a": 0.002}, "volume_above_measured_percent": 0.1, "magnetic_order": "ferrimagnetic, undecided", "vCPU_hours": 3.3, "longest_run": "Our DFT code, PBE relaxation (28 atoms, 150 k-points, spin-polarised, 7 steps): 6.6 min on 16 vCPUs (AMD EPYC)"}, {"method": "PBEsol", "program": "our DFT code", "values": {"volume": 10.05, "a": 8.255}, "minus_measured": {"volume": -0.44, "a": -0.121}, "volume_above_measured_percent": -4.3, "magnetic_order": "ferrimagnetic", "vCPU_hours": 7.0, "longest_run": "Our DFT code, PBEsol relaxation (28 atoms, 150 k-points, spin-polarised, 7 steps): 21 min on 16 vCPUs (Intel Xeon)"}, {"method": "PBEsol", "program": "VASP 6.6.1", "values": {"volume": 10.06, "a": 8.258}, "minus_measured": {"volume": -0.43, "a": -0.118}, "volume_above_measured_percent": -4.2, "magnetic_order": "ferrimagnetic"}, {"method": "revPBE", "program": "our DFT code", "values": {"volume": 10.78, "a": 8.453}, "minus_measured": {"volume": 0.29, "a": 0.077}, "volume_above_measured_percent": 2.8, "magnetic_order": "ferrimagnetic, undecided", "vCPU_hours": 2.7, "longest_run": "Our DFT code, revPBE relaxation (28 atoms, 108 k-points, spin-polarised, 7 steps): 5.7 min on 16 vCPUs (AMD EPYC)"}, {"method": "RPBE", "program": "our DFT code", "values": {"volume": 10.88, "a": 8.477}, "minus_measured": {"volume": 0.39, "a": 0.101}, "volume_above_measured_percent": 3.6, "magnetic_order": "ferrimagnetic, undecided", "vCPU_hours": 2.5, "longest_run": "Our DFT code, RPBE relaxation (28 atoms, 108 k-points, spin-polarised, 7 steps): 4.7 min on 16 vCPUs (AMD EPYC)"}, {"method": "PBEsol, at 300 K with vibrations, on the crystal relaxed again in that", "program": "Our DFT code; the learned potential PET-OMat", "relaxed_again_from": "r²SCAN+U", "calculation": "quasi-harmonic phonons", "magnetic_order_of_its_ground_state": "ferrimagnetic", "notes": ["Learned potentials only chose its wavevectors and screened its stability."], "values": {"volume": 10.19}, "details": {"volume": "and 10.10 without them"}, "minus_measured": {"volume": -0.3}, "vCPU_hours": 28, "longest_run": "Our DFT code, PBEsol single point (14 atoms, 7×7×7 k-mesh, spin-polarised): 6.8 min on 4 vCPUs (Intel Xeon)"}], "GGAs with dispersion forces": [{"method": "BEEF-vdW", "program": "VASP 6.6.1", "values": {"volume": 10.77, "a": 8.45}, "minus_measured": {"volume": 0.28, "a": 0.074}, "volume_above_measured_percent": 2.7, "magnetic_order": "ferrimagnetic, undecided"}, {"method": "optB86b-vdW", "program": "VASP 6.6.1", "values": {"volume": 10.29, "a": 8.321}, "minus_measured": {"volume": -0.2, "a": -0.055}, "volume_above_measured_percent": -2.0, "magnetic_order": "ferrimagnetic, undecided"}, {"method": "optB88-vdW", "program": "VASP 6.6.1", "values": {"volume": 10.42, "a": 8.355}, "minus_measured": {"volume": -0.07, "a": -0.021}, "volume_above_measured_percent": -0.7, "magnetic_order": "ferrimagnetic, undecided"}, {"method": "PBE+D3", "program": "our DFT code", "caution": "Some of these results are doubtful; see the notes after them.", "values": {"volume": 10.3, "a": 8.324}, "minus_measured": {"volume": -0.19, "a": -0.052}, "volume_above_measured_percent": -1.9, "magnetic_order": "ferrimagnetic", "vCPU_hours": 3.4, "longest_run": "Our DFT code, PBE+D3 relaxation (28 atoms, 150 k-points, spin-polarised, 7 steps): 8.1 min on 16 vCPUs (Intel Xeon)"}, {"method": "rev-vdW-DF2", "program": "VASP 6.6.1", "values": {"volume": 10.3, "a": 8.325}, "minus_measured": {"volume": -0.19, "a": -0.051}, "volume_above_measured_percent": -1.8, "magnetic_order": "ferrimagnetic, undecided"}, {"method": "revPBE+D3", "program": "our DFT code", "caution": "Some of these results are doubtful; see the notes after them.", "values": {"volume": 10.34, "a": 8.334}, "minus_measured": {"volume": -0.15, "a": -0.042}, "volume_above_measured_percent": -1.5, "magnetic_order": "ferrimagnetic, undecided", "vCPU_hours": 3.4, "longest_run": "Our DFT code, revPBE+D3 relaxation (28 atoms, 150 k-points, spin-polarised, 7 steps): 6.6 min on 16 vCPUs (AMD EPYC)"}, {"method": "rVV10", "program": "VASP 6.6.1", "values": {"volume": 10.64, "a": 8.414}, "minus_measured": {"volume": 0.15, "a": 0.038}, "volume_above_measured_percent": 1.4, "magnetic_order": "ferrimagnetic"}, {"method": "vdW-DF-cx", "program": "VASP 6.6.1", "values": {"volume": 10.17, "a": 8.289}, "minus_measured": {"volume": -0.32, "a": -0.087}, "volume_above_measured_percent": -3.1, "magnetic_order": "ferrimagnetic, undecided"}, {"method": "vdW-DF2", "program": "VASP 6.6.1", "values": {"volume": 11.15, "a": 8.546}, "minus_measured": {"volume": 0.66, "a": 0.17}, "volume_above_measured_percent": 6.2, "magnetic_order": "ferrimagnetic, undecided"}, {"method": "vdW-DF3-opt2", "program": "VASP 6.6.1", "values": {"volume": 10.25, "a": 8.312}, "minus_measured": {"volume": -0.24, "a": -0.064}, "volume_above_measured_percent": -2.3, "magnetic_order": "ferrimagnetic, undecided"}], "meta-GGAs": [{"method": "LAK", "program": "VASP 6.6.1", "values": {"volume": 10.77, "a": 8.449}, "minus_measured": {"volume": 0.28, "a": 0.073}, "volume_above_measured_percent": 2.6, "magnetic_order": "antiferromagnetic, undecided"}, {"method": "MS2", "program": "VASP 6.6.1", "values": {"volume": 10.4, "a": 8.351}, "minus_measured": {"volume": -0.09, "a": -0.025}, "volume_above_measured_percent": -0.9, "magnetic_order": "antiferromagnetic, undecided"}, {"method": "revTPSS", "program": "VASP 6.6.1", "values": {"volume": 10.38, "a": 8.347}, "minus_measured": {"volume": -0.11, "a": -0.029}, "volume_above_measured_percent": -1.0, "magnetic_order": "antiferromagnetic, undecided"}, {"method": "r²SCAN", "program": "our DFT code", "values": {"volume": 10.4, "a": 8.352}, "minus_measured": {"volume": -0.09, "a": -0.024}, "volume_above_measured_percent": -0.9, "magnetic_order": "antiferromagnetic, undecided", "vCPU_hours": 14, "longest_run": "Our DFT code, r²SCAN relaxation (28 atoms, 160 k-points, spin-polarised, 14 steps): 13 min on 16 vCPUs (AMD EPYC)"}, {"method": "r²SCAN", "program": "VASP 6.6.1", "values": {"volume": 10.41, "a": 8.354}, "minus_measured": {"volume": -0.08, "a": -0.022}, "volume_above_measured_percent": -0.8, "magnetic_order": "antiferromagnetic, undecided"}, {"method": "r²SCAN+D3", "program": "our DFT code", "caution": "Some of these results are doubtful; see the notes after them.", "values": {"volume": 10.31, "a": 8.328}, "minus_measured": {"volume": -0.18, "a": -0.048}, "volume_above_measured_percent": -1.7, "magnetic_order": "antiferromagnetic, undecided", "vCPU_hours": 7.5, "longest_run": "Our DFT code, r²SCAN+D3 relaxation (28 atoms, 64 k-points, spin-polarised, 7 steps): 6.0 min on 16 vCPUs (Intel Xeon)"}, {"method": "r²SCAN+D4", "program": "our DFT code", "values": {"volume": 10.31, "a": 8.326}, "minus_measured": {"volume": -0.18, "a": -0.05}, "volume_above_measured_percent": -1.8, "magnetic_order": "antiferromagnetic, undecided", "vCPU_hours": 5.8, "longest_run": "Our DFT code, r²SCAN+D4 relaxation (28 atoms, 150 k-points, spin-polarised, 9 steps): 4.8 min on 16 vCPUs (AMD EPYC)"}, {"method": "r²SCAN+rVV10", "program": "our DFT code", "values": {"volume": 10.31, "a": 8.328}, "minus_measured": {"volume": -0.18, "a": -0.048}, "volume_above_measured_percent": -1.7, "magnetic_order": "antiferromagnetic, undecided", "vCPU_hours": 7.2, "longest_run": "Our DFT code, r²SCAN+rVV10 relaxation (28 atoms, 150 k-points, spin-polarised, 9 steps): 8.8 min on 16 vCPUs (Intel Xeon)"}], "functionals with a Hubbard U": [{"method": "PBE+U", "program": "our DFT code", "values": {"volume": 10.91}, "minus_measured": {"volume": 0.42}, "volume_above_measured_percent": 4.0, "magnetic_order": "ferrimagnetic", "vCPU_hours": 2.0, "longest_run": "Our DFT code, PBE+U relaxation (14 atoms, 75 k-points, spin-polarised, 9 steps): 2.7 min on 4 vCPUs (Intel Xeon)"}, {"method": "r²SCAN+U", "program": "our DFT code", "values": {"volume": 10.58}, "minus_measured": {"volume": 0.09}, "volume_above_measured_percent": 0.8, "magnetic_order": "ferrimagnetic", "vCPU_hours": 2.4, "longest_run": "Our DFT code, r²SCAN+U relaxation (14 atoms, 75 k-points, spin-polarised, 7 steps): 3.0 min on 4 vCPUs (Intel Xeon)"}, {"method": "r²SCAN+U, at 300 K with vibrations", "program": "Our DFT code; the learned potential PET-OMat", "structure_from": "r²SCAN+U", "calculation": "quasi-harmonic phonons", "magnetic_order_of_its_ground_state": "ferrimagnetic", "notes": ["Learned potentials only chose its wavevectors and screened its stability."], "values": {"volume": 10.67}, "details": {"volume": "and 10.58 without them"}, "minus_measured": {"volume": 0.18}, "vCPU_hours": 79, "longest_run": "Our DFT code, r²SCAN+U single point (56 atoms, 48 k-points, spin-polarised): 25 min on 16 vCPUs (Intel Xeon)"}], "hybrid functionals": [{"method": "B3LYP", "program": "our DFT code", "values": {"volume": 10.73, "a": 8.439}, "minus_measured": {"volume": 0.24, "a": 0.063}, "volume_above_measured_percent": 2.3, "magnetic_order": "antiferromagnetic, undecided", "vCPU_hours": 59, "longest_run": "Our DFT code, B3LYP relaxation (28 atoms, 32 k-points, spin-polarised, 10 steps): 63 min on 16 vCPUs (AMD EPYC)"}, {"method": "HSE06", "program": "our DFT code", "values": {"volume": 10.47, "a": 8.369}, "minus_measured": {"volume": -0.02, "a": -0.007}, "volume_above_measured_percent": -0.3, "magnetic_order": "antiferromagnetic, undecided", "vCPU_hours": 71, "longest_run": "Our DFT code, HSE06 relaxation (28 atoms, 32 k-points, spin-polarised, 8 steps): 2.3 h on 16 vCPUs (AMD EPYC)"}, {"method": "HSE06+D3", "program": "our DFT code", "caution": "Some of these results are doubtful; see the notes after them.", "values": {"volume": 10.26, "a": 8.312}, "minus_measured": {"volume": -0.23, "a": -0.064}, "volume_above_measured_percent": -2.3, "magnetic_order": "antiferromagnetic, undecided", "vCPU_hours": 23, "longest_run": "Our DFT code, HSE06+D3 relaxation (28 atoms, 32 k-points, spin-polarised, 4 steps): 32 min on 16 vCPUs (Intel Xeon)"}, {"method": "HSEsol", "program": "our DFT code", "values": {"volume": 10.18, "a": 8.293}, "minus_measured": {"volume": -0.31, "a": -0.083}, "volume_above_measured_percent": -3.0, "magnetic_order": "antiferromagnetic, undecided", "vCPU_hours": 86, "longest_run": "Our DFT code, HSEsol relaxation (28 atoms, 32 k-points, spin-polarised, 8 steps): 3.2 h on 16 vCPUs (Intel Xeon)"}, {"method": "PBE0", "program": "our DFT code", "values": {"volume": 10.46, "a": 8.368}, "minus_measured": {"volume": -0.03, "a": -0.008}, "volume_above_measured_percent": -0.3, "magnetic_order": "antiferromagnetic, undecided", "vCPU_hours": 112, "longest_run": "Our DFT code, PBE0 relaxation (28 atoms, 32 k-points, spin-polarised, 8 steps): 3.8 h on 16 vCPUs (Intel Xeon)"}, {"method": "r²SCAN0", "program": "our DFT code", "values": {"volume": 10.39, "a": 8.348}, "minus_measured": {"volume": -0.1, "a": -0.028}, "volume_above_measured_percent": -1.0, "magnetic_order": "antiferromagnetic, undecided", "vCPU_hours": 71, "longest_run": "Our DFT code, r²SCAN0 relaxation (28 atoms, 32 k-points, spin-polarised, 7 steps): 2.2 h on 16 vCPUs (AMD EPYC)"}, {"method": "r²SCANh", "program": "our DFT code", "values": {"volume": 10.41, "a": 8.353}, "minus_measured": {"volume": -0.08, "a": -0.023}, "volume_above_measured_percent": -0.8, "magnetic_order": "antiferromagnetic, undecided", "vCPU_hours": 69, "longest_run": "Our DFT code, r²SCANh relaxation (28 atoms, 32 k-points, spin-polarised, 8 steps): 1.9 h on 16 vCPUs (Intel Xeon)"}]}, "without_a_value": [{"methods": ["r²SCAN in ABINIT"], "why": "It gave no result. It was stopped before it finished."}, {"methods": ["SCAN in VASP"], "why": "Our set-up doesn't run it."}, {"methods": ["r²SCAN-L in VASP"], "why": "Our set-up doesn't run it."}, {"methods": ["OFR2 in VASP"], "why": "Our set-up doesn't run it."}, {"methods": ["AFQMC on the volume"], "why": "Our set-up doesn't run it: As it's set up here, AFQMC walks closed shells at one k-point, so it takes only an insulator without moments, and this crystal isn't one."}], "notes_on_the_results": {"notes_on_several_methods": [{"methods": ["PBEsol, at 300 K with vibrations, on the crystal relaxed again in that", "PBE+U", "r²SCAN+U", "r²SCAN+U, at 300 K with vibrations"], "note": "Its relaxed structure has space group I4_1/amd."}, {"methods": ["PBE+D3", "revPBE+D3", "r²SCAN+D3", "HSE06+D3"], "note": "D3's coefficients change steeply with this crystal's size, which may have given it a false cell, energy, modulus or magnetic order."}]}}